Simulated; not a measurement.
{"formula": "Ba2InSbSe5", "space_group": "Cmc2_1", "property": "cell", "units": {"volume": "Å³ per atom", "a": "Å", "b": "Å", "c": "Å"}, "notes": ["The measured volume is a single paper's, mostly at room temperature, and other papers' can differ from it by 1 or 2%.", "A calculated cell leaves out zero-point and thermal expansion, unless its method names them.", "The starting structure is a measured one from the Crystallography Open Database, with 18 atoms in the primitive cell.", "A method without structure_from relaxed the crystal itself. Its time sums all of its runs on this crystal, with any search of magnetic orders. A method with structure_from starts from that ground state, whose runs its time leaves out, and so does one with relaxed_again_from, which then relaxes the crystal by its own method. Runs on elements and free atoms, which many crystals share, are mostly left out too. Machines differ, so like runs' times can differ severalfold. K-points are counted before symmetry."], "measured": [{"quantity": "volume", "value": 29.56, "conditions": "at 153 K", "source": "Hao et al., Journal of Solid State Chemistry, 2012; COD 1562734"}, {"quantity": "a", "value": 4.305, "conditions": "at 153 K", "source": "Hao et al., Journal of Solid State Chemistry, 2012; COD 1562734"}, {"quantity": "b", "value": 18.968, "conditions": "at 153 K", "source": "Hao et al., Journal of Solid State Chemistry, 2012; COD 1562734"}, {"quantity": "c", "value": 13.034, "conditions": "at 153 K", "source": "Hao et al., Journal of Solid State Chemistry, 2012; COD 1562734"}], "calculated": {"the local density approximation": [{"method": "LDA", "program": "our DFT code", "values": {"volume": 28.19, "a": 4.239, "b": 18.654, "c": 12.833}, "minus_measured": {"volume": -1.37, "a": -0.066, "b": -0.314, "c": -0.201}, "volume_above_measured_percent": -4.7, "vCPU_hours": 0.49, "longest_run": "Our DFT code, LDA single point (18 atoms, 80 k-points): 88 s on 4 vCPUs (Intel Xeon)"}], "GGAs": [{"method": "AM05", "program": "VASP 6.6.1", "values": {"volume": 29.68, "a": 4.287, "b": 19.031, "c": 13.099}, "minus_measured": {"volume": 0.12, "a": -0.018, "b": 0.063, "c": 0.065}, "volume_above_measured_percent": 0.4}, {"method": "BLYP", "program": "our DFT code", "values": {"volume": 33.43, "a": 4.426, "b": 19.916, "c": 13.654}, "minus_measured": {"volume": 3.87, "a": 0.121, "b": 0.948, "c": 0.62}, "volume_above_measured_percent": 13.1, "vCPU_hours": 0.8, "longest_run": "Our DFT code, BLYP single point with band energies (18 atoms, 80 k-points, bands at 11 k-points): 1.9 min on 4 vCPUs (Intel Xeon)"}, {"method": "PBE", "program": "VASP 6.6.1", "values": {"volume": 31.02, "a": 4.342, "b": 19.329, "c": 13.306}, "minus_measured": {"volume": 1.46, "a": 0.037, "b": 0.361, "c": 0.272}, "volume_above_measured_percent": 4.9}, {"method": "PBE", "program": "our DFT code", "values": {"volume": 31.02, "a": 4.34, "b": 19.343, "c": 13.302}, "minus_measured": {"volume": 1.46, "a": 0.035, "b": 0.375, "c": 0.268}, "volume_above_measured_percent": 4.9, "vCPU_hours": 0.74, "longest_run": "Our DFT code, PBE single point (18 atoms, 80 k-points): 2.5 min on 4 vCPUs (Intel Xeon)"}, {"method": "PBEsol", "program": "our DFT code", "values": {"volume": 29.14, "a": 4.276, "b": 18.88, "c": 12.995}, "minus_measured": {"volume": -0.42, "a": -0.029, "b": -0.088, "c": -0.039}, "volume_above_measured_percent": -1.4, "vCPU_hours": 0.4, "longest_run": "Our DFT code, PBEsol single point (18 atoms, 80 k-points): 91 s on 4 vCPUs (Intel Xeon)"}, {"method": "PBEsol", "program": "VASP 6.6.1", "values": {"volume": 29.17, "a": 4.278, "b": 18.879, "c": 13.004}, "minus_measured": {"volume": -0.39, "a": -0.027, "b": -0.089, "c": -0.03}, "volume_above_measured_percent": -1.3}, {"method": "revPBE", "program": "our DFT code", "values": {"volume": 32.13, "a": 4.375, "b": 19.586, "c": 13.499}, "minus_measured": {"volume": 2.57, "a": 0.07, "b": 0.618, "c": 0.465}, "volume_above_measured_percent": 8.7, "vCPU_hours": 0.79, "longest_run": "Our DFT code, revPBE single point with band energies (18 atoms, 80 k-points, bands at 11 k-points): 2.6 min on 4 vCPUs (Intel Xeon)"}, {"method": "RPBE", "program": "our DFT code", "values": {"volume": 32.57, "a": 4.389, "b": 19.674, "c": 13.578}, "minus_measured": {"volume": 3.01, "a": 0.084, "b": 0.706, "c": 0.544}, "volume_above_measured_percent": 10.2, "vCPU_hours": 0.55, "longest_run": "Our DFT code, RPBE single point with band energies (18 atoms, 80 k-points, bands at 11 k-points): 1.9 min on 4 vCPUs (Intel Xeon)"}], "GGAs with dispersion forces": [{"method": "BEEF-vdW", "program": "VASP 6.6.1", "values": {"volume": 31.73, "a": 4.375, "b": 19.458, "c": 13.419}, "minus_measured": {"volume": 2.17, "a": 0.07, "b": 0.49, "c": 0.385}, "volume_above_measured_percent": 7.3}, {"method": "optB86b-vdW", "program": "VASP 6.6.1", "values": {"volume": 29.86, "a": 4.316, "b": 19.011, "c": 13.104}, "minus_measured": {"volume": 0.3, "a": 0.011, "b": 0.043, "c": 0.07}, "volume_above_measured_percent": 1.0}, {"method": "optB88-vdW", "program": "VASP 6.6.1", "values": {"volume": 30.48, "a": 4.339, "b": 19.154, "c": 13.204}, "minus_measured": {"volume": 0.92, "a": 0.034, "b": 0.186, "c": 0.17}, "volume_above_measured_percent": 3.1}, {"method": "PBE+D3", "program": "our DFT code", "values": {"volume": 29.5, "a": 4.293, "b": 18.938, "c": 13.063}, "minus_measured": {"volume": -0.06, "a": -0.012, "b": -0.03, "c": 0.029}, "volume_above_measured_percent": -0.2, "vCPU_hours": 0.59, "longest_run": "Our DFT code, PBE+D3 single point (18 atoms, 80 k-points): 2.4 min on 4 vCPUs (Intel Xeon)"}, {"method": "rev-vdW-DF2", "program": "VASP 6.6.1", "values": {"volume": 29.99, "a": 4.32, "b": 19.044, "c": 13.123}, "minus_measured": {"volume": 0.43, "a": 0.015, "b": 0.076, "c": 0.089}, "volume_above_measured_percent": 1.4}, {"method": "revPBE+D3", "program": "our DFT code", "values": {"volume": 29.17, "a": 4.277, "b": 18.838, "c": 13.032}, "minus_measured": {"volume": -0.39, "a": -0.028, "b": -0.13, "c": -0.002}, "volume_above_measured_percent": -1.3, "vCPU_hours": 0.52, "longest_run": "Our DFT code, revPBE+D3 single point (18 atoms, 80 k-points): 93 s on 4 vCPUs (Intel Xeon)"}, {"method": "rVV10", "program": "VASP 6.6.1", "values": {"volume": 31.12, "a": 4.372, "b": 19.319, "c": 13.264}, "minus_measured": {"volume": 1.56, "a": 0.067, "b": 0.351, "c": 0.23}, "volume_above_measured_percent": 5.3}, {"method": "vdW-DF-cx", "program": "VASP 6.6.1", "values": {"volume": 29.35, "a": 4.297, "b": 18.885, "c": 13.019}, "minus_measured": {"volume": -0.21, "a": -0.008, "b": -0.083, "c": -0.015}, "volume_above_measured_percent": -0.7}, {"method": "vdW-DF2", "program": "VASP 6.6.1", "values": {"volume": 33.62, "a": 4.466, "b": 19.86, "c": 13.646}, "minus_measured": {"volume": 4.06, "a": 0.161, "b": 0.892, "c": 0.612}, "volume_above_measured_percent": 13.7}, {"method": "vdW-DF3-opt2", "program": "VASP 6.6.1", "values": {"volume": 29.77, "a": 4.313, "b": 18.992, "c": 13.084}, "minus_measured": {"volume": 0.21, "a": 0.008, "b": 0.024, "c": 0.05}, "volume_above_measured_percent": 0.7}], "meta-GGAs": [{"method": "LAK", "program": "VASP 6.6.1", "values": {"volume": 32.13, "a": 4.377, "b": 19.615, "c": 13.474}, "minus_measured": {"volume": 2.57, "a": 0.072, "b": 0.647, "c": 0.44}, "volume_above_measured_percent": 8.7}, {"method": "MS2", "program": "VASP 6.6.1", "values": {"volume": 30.18, "a": 4.311, "b": 19.139, "c": 13.168}, "minus_measured": {"volume": 0.62, "a": 0.006, "b": 0.171, "c": 0.134}, "volume_above_measured_percent": 2.1, "notes_on_the_results": {"notes": ["With the PAW file Sb_sv_GW, MS2's forces can be rough on this run's grid, so the atoms' positions and the cell may be slightly off, and with them the gap and its edges' k-points."]}}, {"method": "r²SCAN", "program": "our DFT code", "values": {"volume": 30.6, "a": 4.322, "b": 19.209, "c": 13.271}, "minus_measured": {"volume": 1.04, "a": 0.017, "b": 0.241, "c": 0.237}, "volume_above_measured_percent": 3.5, "vCPU_hours": 0.47, "longest_run": "Our DFT code, r²SCAN single point (18 atoms, 20 k-points, spin-polarised): 61 s on 4 vCPUs (AMD EPYC)"}, {"method": "r²SCAN", "program": "VASP 6.6.1", "values": {"volume": 30.62, "a": 4.322, "b": 19.222, "c": 13.27}, "minus_measured": {"volume": 1.06, "a": 0.017, "b": 0.254, "c": 0.236}, "volume_above_measured_percent": 3.6}, {"method": "r²SCAN", "program": "ABINIT 10.8.3", "values": {"volume": 30.81, "a": 4.329, "b": 19.279, "c": 13.29}, "minus_measured": {"volume": 1.25, "a": 0.024, "b": 0.311, "c": 0.256}, "volume_above_measured_percent": 4.2}, {"method": "r²SCAN+D3", "program": "our DFT code", "values": {"volume": 29.94, "a": 4.301, "b": 19.036, "c": 13.165}, "minus_measured": {"volume": 0.38, "a": -0.004, "b": 0.068, "c": 0.131}, "volume_above_measured_percent": 1.3, "vCPU_hours": 0.75, "longest_run": "Our DFT code, r²SCAN+D3 single point (18 atoms, 80 k-points): 3.2 min on 4 vCPUs (Intel Xeon)"}, {"method": "r²SCAN+D4", "program": "our DFT code", "values": {"volume": 30.16, "a": 4.308, "b": 19.093, "c": 13.203}, "minus_measured": {"volume": 0.6, "a": 0.003, "b": 0.125, "c": 0.169}, "volume_above_measured_percent": 2.0, "vCPU_hours": 0.63, "longest_run": "Our DFT code, r²SCAN+D4 single point (18 atoms, 80 k-points): 2.2 min on 4 vCPUs (Intel Xeon)"}, {"method": "r²SCAN+rVV10", "program": "our DFT code", "values": {"volume": 29.92, "a": 4.304, "b": 19.022, "c": 13.157}, "minus_measured": {"volume": 0.36, "a": -0.001, "b": 0.054, "c": 0.123}, "volume_above_measured_percent": 1.2, "vCPU_hours": 0.66, "longest_run": "Our DFT code, r²SCAN+rVV10 single point with band energies (18 atoms, 20 k-points, bands at 49 k-points): 3.9 min on 4 vCPUs (AMD EPYC 7R43)"}, {"method": "SCAN", "program": "VASP 6.6.1", "values": {"volume": 30.46, "a": 4.317, "b": 19.183, "c": 13.241}, "minus_measured": {"volume": 0.9, "a": 0.012, "b": 0.215, "c": 0.207}, "volume_above_measured_percent": 3.0}], "hybrid functionals": [{"method": "B3LYP", "program": "our DFT code", "values": {"volume": 32.44, "a": 4.373, "b": 19.699, "c": 13.557}, "minus_measured": {"volume": 2.88, "a": 0.068, "b": 0.731, "c": 0.523}, "volume_above_measured_percent": 9.7, "vCPU_hours": 2.5, "longest_run": "Our DFT code, B3LYP relaxation (18 atoms, 10 k-points, 8 steps): 5.0 min on 16 vCPUs (Intel Xeon)"}, {"method": "HSE06", "program": "our DFT code", "values": {"volume": 30.47, "a": 4.302, "b": 19.223, "c": 13.265}, "minus_measured": {"volume": 0.91, "a": -0.003, "b": 0.255, "c": 0.231}, "volume_above_measured_percent": 3.1, "vCPU_hours": 1.8, "longest_run": "Our DFT code, r²SCAN single point (18 atoms, 80 k-points): 3.0 min on 4 vCPUs (Intel Xeon)"}, {"method": "HSE06", "program": "VASP 6.6.1", "values": {"volume": 30.29, "a": 4.292, "b": 19.189, "c": 13.24}, "minus_measured": {"volume": 0.73, "a": -0.013, "b": 0.221, "c": 0.206}, "volume_above_measured_percent": 2.5}, {"method": "HSE06+D3", "program": "our DFT code", "values": {"volume": 28.57, "a": 4.241, "b": 18.732, "c": 12.947}, "minus_measured": {"volume": -0.99, "a": -0.064, "b": -0.236, "c": -0.087}, "volume_above_measured_percent": -3.4, "vCPU_hours": 2.1, "longest_run": "Our DFT code, r²SCAN+rVV10 single point (18 atoms, 20 k-points, spin-polarised): 2.2 min on 4 vCPUs (AMD EPYC 7R43)"}, {"method": "HSEsol", "program": "our DFT code", "values": {"volume": 29.26, "a": 4.261, "b": 18.927, "c": 13.061}, "minus_measured": {"volume": -0.3, "a": -0.044, "b": -0.041, "c": 0.027}, "volume_above_measured_percent": -1.0, "vCPU_hours": 6.1, "longest_run": "Our DFT code, HSEsol relaxation (18 atoms, 10 k-points, 6 steps): 11 min on 16 vCPUs (Intel Xeon)"}, {"method": "PBE0", "program": "our DFT code", "values": {"volume": 30.43, "a": 4.302, "b": 19.213, "c": 13.254}, "minus_measured": {"volume": 0.87, "a": -0.003, "b": 0.245, "c": 0.22}, "volume_above_measured_percent": 2.9, "vCPU_hours": 2.9, "longest_run": "Our DFT code, PBE0 single point with band energies (18 atoms, 24 k-points, bands at 2 k-points): 3.5 min on 32 vCPUs (Intel Xeon)"}, {"method": "r²SCAN0", "program": "our DFT code", "values": {"volume": 30.32, "a": 4.295, "b": 19.17, "c": 13.259}, "minus_measured": {"volume": 0.76, "a": -0.01, "b": 0.202, "c": 0.225}, "volume_above_measured_percent": 2.6, "vCPU_hours": 1.9, "longest_run": "Our DFT code, r²SCAN single point (18 atoms, 80 k-points): 2.0 min on 4 vCPUs (Intel Xeon)"}, {"method": "r²SCANh", "program": "our DFT code", "values": {"volume": 30.5, "a": 4.313, "b": 19.195, "c": 13.261}, "minus_measured": {"volume": 0.94, "a": 0.008, "b": 0.227, "c": 0.227}, "volume_above_measured_percent": 3.2, "vCPU_hours": 1.5, "longest_run": "Our DFT code, r²SCAN single point (18 atoms, 80 k-points): 2.6 min on 4 vCPUs (Intel Xeon)"}]}, "without_a_value": [{"methods": ["r²SCAN-L in VASP"], "why": "Our set-up doesn't run it."}, {"methods": ["OFR2 in VASP"], "why": "Our set-up doesn't run it."}]}